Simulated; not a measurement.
{"formula": "GdSi", "space_group": "Pnma", "property": "cell", "units": {"volume": "Å³ per atom", "a": "Å", "b": "Å", "c": "Å"}, "notes": ["The measured volume is a single paper's, mostly at room temperature, and other papers' can differ from it by 1 or 2%.", "A calculated cell leaves out zero-point and thermal expansion, unless its method names them.", "The starting structure is a measured one from the Crystallography Open Database, with 8 atoms in the primitive cell.", "Each ground state has the lowest of a few collinear magnetic orders, which needn't be the real crystal's.", "A method without structure_from relaxed the crystal itself. Its time sums all of its runs on this crystal, with any search of magnetic orders. A method with structure_from starts from that ground state, whose runs its time leaves out, and so does one with relaxed_again_from, which then relaxes the crystal by its own method. Runs on elements and free atoms, which many crystals share, are mostly left out too. Machines differ, so like runs' times can differ severalfold. K-points are counted before symmetry."], "measured": [{"quantity": "volume", "value": 22.12, "conditions": "at an unlisted temperature", "source": "Nagaki and Simon, Acta Crystallographica C, 1990; COD 9007791"}, {"quantity": "a", "value": 7.973, "conditions": "at an unlisted temperature", "source": "Nagaki and Simon, Acta Crystallographica C, 1990; COD 9007791"}, {"quantity": "b", "value": 3.858, "conditions": "at an unlisted temperature", "source": "Nagaki and Simon, Acta Crystallographica C, 1990; COD 9007791"}, {"quantity": "c", "value": 5.753, "conditions": "at an unlisted temperature", "source": "Nagaki and Simon, Acta Crystallographica C, 1990; COD 9007791"}], "calculated": {"learned potentials": [{"method": "MACE-MPA-0 (a learned potential that was trained on PBE), at its own relaxed structure and not DFT's", "program": "UPET 0.3.1; MACE 0.3.16; ASE 3.30", "calculation": "a look by learned potentials", "values": {"volume": 22.41}, "minus_measured": {"volume": 0.29}, "vCPU_hours": 0.3, "longest_run": "The learned potentials MACE-MPA-0, PET-OMat and PET-OMATPES, relaxation in each (36 atoms): 32 s on 4 vCPUs (Intel Xeon)", "time_is_shared_with": ["PET-OMATPES", "PET-OMat"]}, {"method": "PET-OMat (a learned potential that was trained on PBE), at its own relaxed structure and not DFT's", "program": "UPET 0.3.1; MACE 0.3.16; ASE 3.30", "calculation": "a look by learned potentials", "values": {"volume": 22.37}, "minus_measured": {"volume": 0.25}, "vCPU_hours": 0.3, "longest_run": "The learned potentials MACE-MPA-0, PET-OMat and PET-OMATPES, relaxation in each (36 atoms): 32 s on 4 vCPUs (Intel Xeon)", "time_is_shared_with": ["PET-OMATPES", "MACE-MPA-0"]}, {"method": "PET-OMATPES (a learned potential that was trained on r²SCAN), at its own relaxed structure and not DFT's", "program": "UPET 0.3.1; MACE 0.3.16; ASE 3.30", "calculation": "a look by learned potentials", "values": {"volume": 22.26}, "minus_measured": {"volume": 0.14}, "vCPU_hours": 0.3, "longest_run": "The learned potentials MACE-MPA-0, PET-OMat and PET-OMATPES, relaxation in each (36 atoms): 32 s on 4 vCPUs (Intel Xeon)", "time_is_shared_with": ["PET-OMat", "MACE-MPA-0"]}], "the local density approximation": [{"method": "LDA", "program": "our DFT code", "values": {"volume": 21.01, "a": 7.851, "b": 3.793, "c": 5.644}, "minus_measured": {"volume": -1.11, "a": -0.122, "b": -0.065, "c": -0.109}, "volume_above_measured_percent": -5.0, "magnetic_order": "antiferromagnetic, undecided", "vCPU_hours": 1.0, "longest_run": "Our DFT code, LDA single point (8 atoms, 560 k-points, spin-polarised): 34 s on 4 vCPUs (Intel Xeon)"}], "GGAs": [{"method": "AM05", "program": "VASP 6.6.1", "values": {"volume": 21.56, "a": 7.913, "b": 3.825, "c": 5.698}, "minus_measured": {"volume": -0.56, "a": -0.06, "b": -0.033, "c": -0.055}, "volume_above_measured_percent": -2.5, "magnetic_order": "antiferromagnetic, undecided"}, {"method": "BLYP", "program": "our DFT code", "values": {"volume": 23.42, "a": 8.169, "b": 3.922, "c": 5.848}, "minus_measured": {"volume": 1.3, "a": 0.196, "b": 0.064, "c": 0.095}, "volume_above_measured_percent": 5.9, "magnetic_order": "antiferromagnetic", "vCPU_hours": 1.5, "longest_run": "Our DFT code, BLYP single point with band energies (16 atoms, 250 k-points, bands at 192 k-points, spin-polarised): 94 s on 16 vCPUs (Intel Xeon)"}, {"method": "PBE", "program": "VASP 6.6.1", "values": {"volume": 22.39, "a": 8.024, "b": 3.869, "c": 5.769}, "minus_measured": {"volume": 0.27, "a": 0.051, "b": 0.011, "c": 0.016}, "volume_above_measured_percent": 1.2, "magnetic_order": "antiferromagnetic"}, {"method": "PBE", "program": "our DFT code", "values": {"volume": 22.34, "a": 8.017, "b": 3.867, "c": 5.764}, "minus_measured": {"volume": 0.22, "a": 0.044, "b": 0.009, "c": 0.011}, "volume_above_measured_percent": 1.0, "magnetic_order": "antiferromagnetic", "vCPU_hours": 1.5, "longest_run": "Our DFT code, PBE single point with band energies (16 atoms, 250 k-points, bands at 192 k-points, spin-polarised): 77 s on 16 vCPUs (Intel Xeon)"}, {"method": "PBEsol", "program": "our DFT code", "values": {"volume": 21.56, "a": 7.914, "b": 3.826, "c": 5.695}, "minus_measured": {"volume": -0.56, "a": -0.059, "b": -0.032, "c": -0.058}, "volume_above_measured_percent": -2.6, "magnetic_order": "antiferromagnetic", "vCPU_hours": 0.87, "longest_run": "Our DFT code, PBEsol single point (8 atoms, 560 k-points, spin-polarised): 35 s on 4 vCPUs (Intel Xeon)"}, {"method": "PBEsol", "program": "VASP 6.6.1", "values": {"volume": 21.59, "a": 7.918, "b": 3.828, "c": 5.698}, "minus_measured": {"volume": -0.53, "a": -0.055, "b": -0.03, "c": -0.055}, "volume_above_measured_percent": -2.4, "magnetic_order": "antiferromagnetic, undecided"}, {"method": "revPBE", "program": "our DFT code", "values": {"volume": 22.74, "a": 8.066, "b": 3.889, "c": 5.799}, "minus_measured": {"volume": 0.62, "a": 0.093, "b": 0.031, "c": 0.046}, "volume_above_measured_percent": 2.8, "magnetic_order": "antiferromagnetic", "vCPU_hours": 1.3, "longest_run": "Our DFT code, revPBE single point (16 atoms, 250 k-points, spin-polarised): 67 s on 16 vCPUs (Intel Xeon)"}, {"method": "RPBE", "program": "our DFT code", "values": {"volume": 22.89, "a": 8.085, "b": 3.897, "c": 5.813}, "minus_measured": {"volume": 0.77, "a": 0.112, "b": 0.039, "c": 0.06}, "volume_above_measured_percent": 3.5, "magnetic_order": "antiferromagnetic", "vCPU_hours": 1.3, "longest_run": "Our DFT code, RPBE single point (16 atoms, 250 k-points, spin-polarised): 61 s on 16 vCPUs (Intel Xeon)"}], "GGAs with dispersion forces": [{"method": "BEEF-vdW", "program": "VASP 6.6.1", "values": {"volume": 22.47, "a": 8.044, "b": 3.869, "c": 5.774}, "minus_measured": {"volume": 0.35, "a": 0.071, "b": 0.011, "c": 0.021}, "volume_above_measured_percent": 1.6, "magnetic_order": "antiferromagnetic"}, {"method": "optB86b-vdW", "program": "VASP 6.6.1", "values": {"volume": 22.04, "a": 7.985, "b": 3.849, "c": 5.736}, "minus_measured": {"volume": -0.08, "a": 0.012, "b": -0.009, "c": -0.017}, "volume_above_measured_percent": -0.4, "magnetic_order": "antiferromagnetic"}, {"method": "optB88-vdW", "program": "VASP 6.6.1", "values": {"volume": 22.39, "a": 8.036, "b": 3.867, "c": 5.763}, "minus_measured": {"volume": 0.27, "a": 0.063, "b": 0.009, "c": 0.01}, "volume_above_measured_percent": 1.2, "magnetic_order": "antiferromagnetic"}, {"method": "PBE+D3", "program": "our DFT code", "values": {"volume": 21.47, "a": 7.916, "b": 3.816, "c": 5.686}, "minus_measured": {"volume": -0.65, "a": -0.057, "b": -0.042, "c": -0.067}, "volume_above_measured_percent": -2.9, "magnetic_order": "antiferromagnetic", "vCPU_hours": 0.94, "longest_run": "Our DFT code, PBE+D3 single point with band energies (16 atoms, 280 k-points, bands at 172 k-points, spin-polarised): 48 s on 16 vCPUs (Intel Xeon)"}, {"method": "rev-vdW-DF2", "program": "VASP 6.6.1", "values": {"volume": 22.08, "a": 7.992, "b": 3.851, "c": 5.74}, "minus_measured": {"volume": -0.04, "a": 0.019, "b": -0.007, "c": -0.013}, "volume_above_measured_percent": -0.2, "magnetic_order": "antiferromagnetic"}, {"method": "revPBE+D3", "program": "our DFT code", "values": {"volume": 21.12, "a": 7.879, "b": 3.791, "c": 5.655}, "minus_measured": {"volume": -1.0, "a": -0.094, "b": -0.067, "c": -0.098}, "volume_above_measured_percent": -4.5, "magnetic_order": "antiferromagnetic", "vCPU_hours": 1.2, "longest_run": "Our DFT code, revPBE+D3 single point with band energies (16 atoms, 280 k-points, bands at 172 k-points, spin-polarised): 67 s on 16 vCPUs (Intel Xeon)"}, {"method": "rVV10", "program": "VASP 6.6.1", "values": {"volume": 22.54, "a": 8.051, "b": 3.879, "c": 5.775}, "minus_measured": {"volume": 0.42, "a": 0.078, "b": 0.021, "c": 0.022}, "volume_above_measured_percent": 1.9, "magnetic_order": "antiferromagnetic"}, {"method": "vdW-DF-cx", "program": "VASP 6.6.1", "values": {"volume": 21.81, "a": 7.95, "b": 3.839, "c": 5.716}, "minus_measured": {"volume": -0.31, "a": -0.023, "b": -0.019, "c": -0.037}, "volume_above_measured_percent": -1.4, "magnetic_order": "antiferromagnetic"}, {"method": "vdW-DF2", "program": "VASP 6.6.1", "values": {"volume": 23.88, "a": 8.23, "b": 3.944, "c": 5.885}, "minus_measured": {"volume": 1.76, "a": 0.257, "b": 0.086, "c": 0.132}, "volume_above_measured_percent": 8.0, "magnetic_order": "antiferromagnetic"}, {"method": "vdW-DF3-opt2", "program": "VASP 6.6.1", "values": {"volume": 22.02, "a": 7.983, "b": 3.848, "c": 5.734}, "minus_measured": {"volume": -0.1, "a": 0.01, "b": -0.01, "c": -0.019}, "volume_above_measured_percent": -0.5, "magnetic_order": "antiferromagnetic"}], "meta-GGAs": [{"method": "LAK", "program": "VASP 6.6.1", "values": {"volume": 22.78, "a": 8.089, "b": 3.882, "c": 5.805}, "minus_measured": {"volume": 0.66, "a": 0.116, "b": 0.024, "c": 0.052}, "volume_above_measured_percent": 3.0, "magnetic_order": "antiferromagnetic"}, {"method": "r²SCAN", "program": "our DFT code", "values": {"volume": 22.3, "a": 7.962, "b": 3.872, "c": 5.786}, "minus_measured": {"volume": 0.18, "a": -0.011, "b": 0.014, "c": 0.033}, "volume_above_measured_percent": 0.8, "magnetic_order": "antiferromagnetic, undecided", "vCPU_hours": 1.5, "longest_run": "Our DFT code, r²SCAN single point with band energies (16 atoms, 320 k-points, bands at 187 k-points, spin-polarised): 42 s on 16 vCPUs (AMD EPYC)"}, {"method": "r²SCAN", "program": "VASP 6.6.1", "values": {"volume": 22.26, "a": 7.962, "b": 3.88, "c": 5.765}, "minus_measured": {"volume": 0.14, "a": -0.011, "b": 0.022, "c": 0.012}, "volume_above_measured_percent": 0.6, "magnetic_order": "ferromagnetic, undecided"}, {"method": "r²SCAN", "program": "ABINIT 10.8.3", "values": {"volume": 22.36, "a": 7.971, "b": 3.886, "c": 5.776}, "minus_measured": {"volume": 0.24, "a": -0.002, "b": 0.028, "c": 0.023}, "volume_above_measured_percent": 1.1, "magnetic_order": "ferromagnetic, undecided"}, {"method": "r²SCAN+D3", "program": "our DFT code", "values": {"volume": 21.9, "a": 7.912, "b": 3.849, "c": 5.752}, "minus_measured": {"volume": -0.22, "a": -0.061, "b": -0.009, "c": -0.001}, "volume_above_measured_percent": -1.0, "magnetic_order": "antiferromagnetic, undecided", "vCPU_hours": 2.5, "longest_run": "Our DFT code, r²SCAN+D3 single point with band energies (16 atoms, 320 k-points, bands at 187 k-points, spin-polarised): 2.4 min on 16 vCPUs (Intel Xeon)"}, {"method": "r²SCAN+D4", "program": "our DFT code", "values": {"volume": 22.08, "a": 7.934, "b": 3.86, "c": 5.767}, "minus_measured": {"volume": -0.04, "a": -0.039, "b": 0.002, "c": 0.014}, "volume_above_measured_percent": -0.2, "magnetic_order": "antiferromagnetic, undecided", "vCPU_hours": 1.9, "longest_run": "Our DFT code, r²SCAN+D4 single point with band energies (16 atoms, 320 k-points, bands at 187 k-points, spin-polarised): 75 s on 16 vCPUs (Intel Xeon)"}, {"method": "r²SCAN+rVV10", "program": "our DFT code", "values": {"volume": 22.08, "a": 7.934, "b": 3.86, "c": 5.767}, "minus_measured": {"volume": -0.04, "a": -0.039, "b": 0.002, "c": 0.014}, "volume_above_measured_percent": -0.2, "magnetic_order": "antiferromagnetic, undecided", "vCPU_hours": 2.4, "longest_run": "Our DFT code, r²SCAN+rVV10 single point (16 atoms, 320 k-points, spin-polarised): 1.7 min on 16 vCPUs (AMD EPYC)"}], "hybrid functionals": [{"method": "B3LYP", "program": "our DFT code", "values": {"volume": 22.99, "a": 8.09, "b": 3.908, "c": 5.819}, "minus_measured": {"volume": 0.87, "a": 0.117, "b": 0.05, "c": 0.066}, "volume_above_measured_percent": 3.9, "magnetic_order": "antiferromagnetic, undecided", "vCPU_hours": 41, "longest_run": "Our DFT code, B3LYP relaxation (16 atoms, 63 k-points, spin-polarised, 6 steps): 48 min on 32 vCPUs (Intel Xeon)"}, {"method": "HSE06", "program": "our DFT code", "values": {"volume": 22.28, "a": 7.987, "b": 3.869, "c": 5.767}, "minus_measured": {"volume": 0.16, "a": 0.014, "b": 0.011, "c": 0.014}, "volume_above_measured_percent": 0.7, "magnetic_order": "ferromagnetic, undecided", "vCPU_hours": 26, "longest_run": "Our DFT code, HSE06 relaxation (16 atoms, 63 k-points, spin-polarised, 5 steps): 29 min on 32 vCPUs (Intel Xeon)"}, {"method": "HSE06+D3", "program": "our DFT code", "values": {"volume": 21.12, "a": 7.823, "b": 3.809, "c": 5.67}, "minus_measured": {"volume": -1.0, "a": -0.15, "b": -0.049, "c": -0.083}, "volume_above_measured_percent": -4.5, "magnetic_order": "antiferromagnetic, undecided", "vCPU_hours": 34, "longest_run": "Our DFT code, HSE06+D3 relaxation (16 atoms, 63 k-points, spin-polarised, 6 steps): 75 min on 16 vCPUs (Intel Xeon)"}, {"method": "HSEsol", "program": "our DFT code", "values": {"volume": 21.75, "a": 7.918, "b": 3.842, "c": 5.719}, "minus_measured": {"volume": -0.37, "a": -0.055, "b": -0.016, "c": -0.034}, "volume_above_measured_percent": -1.7, "magnetic_order": "ferromagnetic, undecided", "vCPU_hours": 20, "longest_run": "Our DFT code, HSEsol relaxation (16 atoms, 63 k-points, spin-polarised, 5 steps): 17 min on 32 vCPUs (AMD EPYC)"}, {"method": "PBE0", "program": "our DFT code", "values": {"volume": 22.24, "a": 7.955, "b": 3.873, "c": 5.774}, "minus_measured": {"volume": 0.12, "a": -0.018, "b": 0.015, "c": 0.021}, "volume_above_measured_percent": 0.5, "magnetic_order": "antiferromagnetic, undecided", "vCPU_hours": 36, "longest_run": "Our DFT code, PBE0 relaxation (8 atoms, 126 k-points, spin-polarised, 6 steps): 32 min on 16 vCPUs (Intel Xeon)"}, {"method": "r²SCAN0", "program": "our DFT code", "values": {"volume": 22.28, "a": 7.927, "b": 3.895, "c": 5.773}, "minus_measured": {"volume": 0.16, "a": -0.046, "b": 0.037, "c": 0.02}, "volume_above_measured_percent": 0.7, "magnetic_order": "ferromagnetic, undecided", "vCPU_hours": 31, "longest_run": "Our DFT code, r²SCAN0 relaxation (8 atoms, 126 k-points, spin-polarised, 5 steps): 25 min on 16 vCPUs (Intel Xeon)"}, {"method": "r²SCANh", "program": "our DFT code", "values": {"volume": 22.31, "a": 7.944, "b": 3.883, "c": 5.788}, "minus_measured": {"volume": 0.19, "a": -0.029, "b": 0.025, "c": 0.035}, "volume_above_measured_percent": 0.9, "magnetic_order": "antiferromagnetic, undecided", "vCPU_hours": 39, "longest_run": "Our DFT code, r²SCANh relaxation (16 atoms, 63 k-points, spin-polarised, 5 steps): 41 min on 32 vCPUs (Intel Xeon)"}]}, "without_a_value": [{"methods": ["SCAN in VASP"], "why": "Our set-up doesn't run it."}, {"methods": ["revTPSS in VASP"], "why": "Our set-up doesn't run it."}, {"methods": ["MS2 in VASP"], "why": "Our set-up doesn't run it."}, {"methods": ["r²SCAN-L in VASP"], "why": "Our set-up doesn't run it."}, {"methods": ["OFR2 in VASP"], "why": "Our set-up doesn't run it."}]}